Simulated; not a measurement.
{"formula": "Tl", "space_group": "P6_3/mmc", "property": "stiffness", "units": {"isotropic shear modulus": "GPa", "isotropic Young's modulus": "GPa", "elastic constant C₁₁": "GPa", "elastic constant C₁₂": "GPa", "elastic constant C₁₃": "GPa", "elastic constant C₃₃": "GPa", "elastic constant C₄₄": "GPa"}, "notes": ["Crystals usually soften as they warm, so a modulus that is measured at room temperature tends to lie below the true one at 0 K.", "The starting structure is a measured one from the Crystallography Open Database, with 2 atoms in the primitive cell.", "A method without structure_from relaxed the crystal itself. Its time sums all of its runs on this crystal, with any search of magnetic orders. A method with structure_from starts from that ground state, whose runs its time leaves out, and so does one with relaxed_again_from, which then relaxes the crystal by its own method. Runs on elements and free atoms, which many crystals share, are mostly left out too. Machines differ, so like runs' times can differ severalfold. K-points are counted before symmetry."], "caution": "Some of these results are doubtful; see the notes after them.", "measured": [{"quantity": "isotropic shear modulus", "value": 5.3, "conditions": "the mean of bounds of 4.49 and 6.20 GPa, at room temperature, from the elastic constants, on single crystals", "source": "assessed by Tromans, International Journal of Research and Reviews in Applied Sciences, 2011"}, {"quantity": "isotropic Young's modulus", "value": 15.3, "conditions": "the mean of bounds of 12.94 and 17.61 GPa, at room temperature, from the elastic constants, on single crystals", "source": "assessed by Tromans, International Journal of Research and Reviews in Applied Sciences, 2011"}, {"quantity": "isotropic Poisson's ratio", "value": 0.428, "conditions": "from the averages of Voigt's and Reuss's moduli, at room temperature, from the elastic constants, on single crystals", "source": "assessed by Tromans, International Journal of Research and Reviews in Applied Sciences, 2011"}, {"quantity": "elastic constant C₁₁", "value": 40.8, "conditions": "at 300 K, by the ultrasonic pulse-echo technique, on a single crystal", "source": "Ferris et al., Journal of Applied Physics, 1963"}, {"quantity": "elastic constant C₁₂", "value": 35.4, "conditions": "at 300 K, by the ultrasonic pulse-echo technique, on a single crystal", "source": "Ferris et al., Journal of Applied Physics, 1963"}, {"quantity": "elastic constant C₁₃", "value": 29, "conditions": "at 300 K, by the ultrasonic pulse-echo technique, on a single crystal", "source": "Ferris et al., Journal of Applied Physics, 1963"}, {"quantity": "elastic constant C₃₃", "value": 52.8, "conditions": "at 300 K, by the ultrasonic pulse-echo technique, on a single crystal", "source": "Ferris et al., Journal of Applied Physics, 1963"}, {"quantity": "elastic constant C₄₄", "value": 7.26, "conditions": "at 300 K, by the ultrasonic pulse-echo technique, on a single crystal", "source": "Ferris et al., Journal of Applied Physics, 1963"}], "calculated": {"the local density approximation": [{"method": "LDA", "program": "our DFT code", "structure_from": "LDA", "calculation": "small strains", "values": {"isotropic shear modulus": 6.85, "isotropic Young's modulus": 19.5, "isotropic Poisson's ratio": 0.425, "elastic constant C₁₁": 49.1, "elastic constant C₁₂": 42.0, "elastic constant C₁₃": 36.3, "elastic constant C₃₃": 67.3, "elastic constant C₄₄": 9.3}, "minus_measured": {"isotropic shear modulus": 1.55, "isotropic Young's modulus": 4.2, "isotropic Poisson's ratio": -0.003, "elastic constant C₁₁": 8.3, "elastic constant C₁₂": 6.6, "elastic constant C₁₃": 7.3, "elastic constant C₃₃": 14.5, "elastic constant C₄₄": 2.04}, "vCPU_hours": 0.19, "longest_run": "Our DFT code, LDA relaxation in a fixed cell for the elastic constants (2 atoms, 8,640 k-points, 4 steps): 28 s on 16 vCPUs (AMD EPYC)"}], "GGAs": [{"method": "AM05", "program": "VASP 6.6.1", "structure_from": "AM05", "calculation": "small strains", "values": {"isotropic shear modulus": 7.07, "isotropic Young's modulus": 19.8, "isotropic Poisson's ratio": 0.4, "elastic constant C₁₁": 39.1, "elastic constant C₁₂": 30.8, "elastic constant C₁₃": 25.9, "elastic constant C₃₃": 55.4, "elastic constant C₄₄": 8.8}, "minus_measured": {"isotropic shear modulus": 1.77, "isotropic Young's modulus": 4.5, "isotropic Poisson's ratio": -0.028, "elastic constant C₁₁": -1.7, "elastic constant C₁₂": -4.6, "elastic constant C₁₃": -3.1, "elastic constant C₃₃": 2.6, "elastic constant C₄₄": 1.54}}, {"method": "BLYP", "program": "our DFT code", "structure_from": "BLYP", "calculation": "small strains", "values": {"isotropic shear modulus": 3.27, "isotropic Young's modulus": 9.24, "isotropic Poisson's ratio": 0.414, "elastic constant C₁₁": 18.9, "elastic constant C₁₂": 15.9, "elastic constant C₁₃": 16.1, "elastic constant C₃₃": 32.2, "elastic constant C₄₄": 5.4}, "minus_measured": {"isotropic shear modulus": -2.03, "isotropic Young's modulus": -6.06, "isotropic Poisson's ratio": -0.014, "elastic constant C₁₁": -21.9, "elastic constant C₁₂": -19.5, "elastic constant C₁₃": -12.9, "elastic constant C₃₃": -20.6, "elastic constant C₄₄": -1.86}, "vCPU_hours": 0.15, "longest_run": "Our DFT code, BLYP relaxation in a fixed cell for the elastic constants (2 atoms, 6,615 k-points, 3 steps): 17 s on 16 vCPUs (AMD EPYC)"}, {"method": "PBE", "program": "our DFT code", "structure_from": "PBE", "calculation": "small strains", "values": {"isotropic shear modulus": 6.16, "isotropic Young's modulus": 17.2, "isotropic Poisson's ratio": 0.394, "elastic constant C₁₁": 32.1, "elastic constant C₁₂": 24.5, "elastic constant C₁₃": 21.4, "elastic constant C₃₃": 45.8, "elastic constant C₄₄": 7.7}, "minus_measured": {"isotropic shear modulus": 0.86, "isotropic Young's modulus": 1.9, "isotropic Poisson's ratio": -0.034, "elastic constant C₁₁": -8.7, "elastic constant C₁₂": -10.9, "elastic constant C₁₃": -7.6, "elastic constant C₃₃": -7.0, "elastic constant C₄₄": 0.44}, "vCPU_hours": 0.18, "longest_run": "Our DFT code, PBE relaxation in a fixed cell for the elastic constants (2 atoms, 7,935 k-points, 4 steps): 25 s on 16 vCPUs (AMD EPYC)"}, {"method": "PBEsol", "program": "our DFT code", "structure_from": "PBEsol", "calculation": "small strains", "values": {"isotropic shear modulus": 6.96, "isotropic Young's modulus": 19.7, "isotropic Poisson's ratio": 0.411, "elastic constant C₁₁": 42.8, "elastic constant C₁₂": 34.9, "elastic constant C₁₃": 30.0, "elastic constant C₃₃": 59.2, "elastic constant C₄₄": 9.0}, "minus_measured": {"isotropic shear modulus": 1.66, "isotropic Young's modulus": 4.4, "isotropic Poisson's ratio": -0.017, "elastic constant C₁₁": 2.0, "elastic constant C₁₂": -0.5, "elastic constant C₁₃": 1.0, "elastic constant C₃₃": 6.4, "elastic constant C₄₄": 1.74}, "vCPU_hours": 0.13, "longest_run": "Our DFT code, PBEsol relaxation in a fixed cell for the elastic constants (2 atoms, 8,640 k-points, 3 steps): 14 s on 16 vCPUs (AMD EPYC)"}, {"method": "revPBE", "program": "our DFT code", "structure_from": "revPBE", "calculation": "small strains", "values": {"isotropic shear modulus": 5.35, "isotropic Young's modulus": 14.9, "isotropic Poisson's ratio": 0.388, "elastic constant C₁₁": 26.3, "elastic constant C₁₂": 19.9, "elastic constant C₁₃": 17.3, "elastic constant C₃₃": 38.9, "elastic constant C₄₄": 6.8}, "minus_measured": {"isotropic shear modulus": 0.05, "isotropic Young's modulus": -0.4, "isotropic Poisson's ratio": -0.04, "elastic constant C₁₁": -14.5, "elastic constant C₁₂": -15.5, "elastic constant C₁₃": -11.7, "elastic constant C₃₃": -13.9, "elastic constant C₄₄": -0.46}, "vCPU_hours": 0.21, "longest_run": "Our DFT code, revPBE relaxation in a fixed cell for the elastic constants (2 atoms, 7,260 k-points, 4 steps): 31 s on 16 vCPUs (AMD EPYC)"}, {"method": "RPBE", "program": "our DFT code", "structure_from": "RPBE", "calculation": "small strains", "values": {"isotropic shear modulus": 5.06, "isotropic Young's modulus": 14.0, "isotropic Poisson's ratio": 0.385, "elastic constant C₁₁": 24.6, "elastic constant C₁₂": 18.0, "elastic constant C₁₃": 15.7, "elastic constant C₃₃": 36.8, "elastic constant C₄₄": 5.8}, "minus_measured": {"isotropic shear modulus": -0.24, "isotropic Young's modulus": -1.3, "isotropic Poisson's ratio": -0.043, "elastic constant C₁₁": -16.2, "elastic constant C₁₂": -17.4, "elastic constant C₁₃": -13.3, "elastic constant C₃₃": -16.0, "elastic constant C₄₄": -1.46}, "vCPU_hours": 0.12, "longest_run": "Our DFT code, RPBE relaxation in a fixed cell for the elastic constants (2 atoms, 6,776 k-points, 4 steps): 14 s on 16 vCPUs (AMD EPYC)"}], "GGAs with dispersion forces": [{"method": "BEEF-vdW", "program": "VASP 6.6.1", "structure_from": "BEEF-vdW", "calculation": "small strains", "values": {"elastic constant C₁₁": 27.6, "elastic constant C₁₂": 20.6, "elastic constant C₁₃": 16.9, "elastic constant C₃₃": 41.0}, "minus_measured": {"elastic constant C₁₁": -13.2, "elastic constant C₁₂": -14.8, "elastic constant C₁₃": -12.1, "elastic constant C₃₃": -11.8}}, {"method": "optB86b-vdW", "program": "VASP 6.6.1", "structure_from": "optB86b-vdW", "calculation": "small strains", "values": {"isotropic shear modulus": 7.03, "isotropic Young's modulus": 19.7, "isotropic Poisson's ratio": 0.401, "elastic constant C₁₁": 39.5, "elastic constant C₁₂": 30.9, "elastic constant C₁₃": 25.7, "elastic constant C₃₃": 55.5, "elastic constant C₄₄": 8.3}, "minus_measured": {"isotropic shear modulus": 1.73, "isotropic Young's modulus": 4.4, "isotropic Poisson's ratio": -0.027, "elastic constant C₁₁": -1.3, "elastic constant C₁₂": -4.5, "elastic constant C₁₃": -3.3, "elastic constant C₃₃": 2.7, "elastic constant C₄₄": 1.04}}, {"method": "optB88-vdW", "program": "VASP 6.6.1", "structure_from": "optB88-vdW", "calculation": "small strains", "values": {"isotropic shear modulus": 6.21, "isotropic Young's modulus": 17.4, "isotropic Poisson's ratio": 0.404, "elastic constant C₁₁": 35.6, "elastic constant C₁₂": 28.2, "elastic constant C₁₃": 24.0, "elastic constant C₃₃": 50.4, "elastic constant C₄₄": 7.5}, "minus_measured": {"isotropic shear modulus": 0.91, "isotropic Young's modulus": 2.1, "isotropic Poisson's ratio": -0.024, "elastic constant C₁₁": -5.2, "elastic constant C₁₂": -7.2, "elastic constant C₁₃": -5.0, "elastic constant C₃₃": -2.4, "elastic constant C₄₄": 0.24}}, {"method": "PBE+D3", "program": "our DFT code", "structure_from": "PBE+D3", "calculation": "small strains", "values": {"isotropic shear modulus": 7.64, "isotropic Young's modulus": 21.3, "isotropic Poisson's ratio": 0.392, "elastic constant C₁₁": 39.9, "elastic constant C₁₂": 30.2, "elastic constant C₁₃": 25.5, "elastic constant C₃₃": 55.4, "elastic constant C₄₄": 9.1}, "minus_measured": {"isotropic shear modulus": 2.34, "isotropic Young's modulus": 6.0, "isotropic Poisson's ratio": -0.036, "elastic constant C₁₁": -0.9, "elastic constant C₁₂": -5.2, "elastic constant C₁₃": -3.5, "elastic constant C₃₃": 2.6, "elastic constant C₄₄": 1.84}, "vCPU_hours": 0.12, "longest_run": "Our DFT code, PBE+D3 relaxation in a fixed cell for the elastic constants (2 atoms, 7,935 k-points, 3 steps): 16 s on 16 vCPUs (AMD EPYC)"}, {"method": "rev-vdW-DF2", "program": "VASP 6.6.1", "structure_from": "rev-vdW-DF2", "calculation": "small strains", "values": {"isotropic shear modulus": 6.62, "isotropic Young's modulus": 18.6, "isotropic Poisson's ratio": 0.401, "elastic constant C₁₁": 37.2, "elastic constant C₁₂": 29.2, "elastic constant C₁₃": 24.4, "elastic constant C₃₃": 52.6, "elastic constant C₄₄": 7.9}, "minus_measured": {"isotropic shear modulus": 1.32, "isotropic Young's modulus": 3.3, "isotropic Poisson's ratio": -0.027, "elastic constant C₁₁": -3.6, "elastic constant C₁₂": -6.2, "elastic constant C₁₃": -4.6, "elastic constant C₃₃": -0.2, "elastic constant C₄₄": 0.64}}, {"method": "revPBE+D3", "program": "our DFT code", "structure_from": "revPBE+D3", "calculation": "small strains", "values": {"isotropic shear modulus": 8.27, "isotropic Young's modulus": 22.9, "isotropic Poisson's ratio": 0.382, "elastic constant C₁₁": 40.3, "elastic constant C₁₂": 29.5, "elastic constant C₁₃": 24.2, "elastic constant C₃₃": 56.1, "elastic constant C₄₄": 9.6}, "minus_measured": {"isotropic shear modulus": 2.97, "isotropic Young's modulus": 7.6, "isotropic Poisson's ratio": -0.046, "elastic constant C₁₁": -0.5, "elastic constant C₁₂": -5.9, "elastic constant C₁₃": -4.8, "elastic constant C₃₃": 3.3, "elastic constant C₄₄": 2.34}, "vCPU_hours": 0.13, "longest_run": "Our DFT code, revPBE+D3 relaxation in a fixed cell for the elastic constants (2 atoms, 7,935 k-points, 4 steps): 16 s on 16 vCPUs (AMD EPYC)"}, {"method": "rVV10", "program": "VASP 6.6.1", "structure_from": "rVV10", "calculation": "small strains", "values": {"isotropic shear modulus": 6.18, "isotropic Young's modulus": 17.4, "isotropic Poisson's ratio": 0.406, "elastic constant C₁₁": 36.1, "elastic constant C₁₂": 28.6, "elastic constant C₁₃": 24.4, "elastic constant C₃₃": 50.7, "elastic constant C₄₄": 7.4}, "minus_measured": {"isotropic shear modulus": 0.88, "isotropic Young's modulus": 2.1, "isotropic Poisson's ratio": -0.022, "elastic constant C₁₁": -4.7, "elastic constant C₁₂": -6.8, "elastic constant C₁₃": -4.6, "elastic constant C₃₃": -2.1, "elastic constant C₄₄": 0.14}}, {"method": "vdW-DF-cx", "program": "VASP 6.6.1", "structure_from": "vdW-DF-cx", "calculation": "small strains", "values": {"isotropic shear modulus": 7.12, "isotropic Young's modulus": 20.0, "isotropic Poisson's ratio": 0.408, "elastic constant C₁₁": 42.5, "elastic constant C₁₂": 34.5, "elastic constant C₁₃": 28.1, "elastic constant C₃₃": 60.6, "elastic constant C₄₄": 8.8}, "minus_measured": {"isotropic shear modulus": 1.82, "isotropic Young's modulus": 4.7, "isotropic Poisson's ratio": -0.02, "elastic constant C₁₁": 1.7, "elastic constant C₁₂": -0.9, "elastic constant C₁₃": -0.9, "elastic constant C₃₃": 7.8, "elastic constant C₄₄": 1.54}}, {"method": "vdW-DF2", "program": "VASP 6.6.1", "structure_from": "vdW-DF2", "calculation": "small strains", "values": {"isotropic shear modulus": 4.0, "isotropic Young's modulus": 11.2, "isotropic Poisson's ratio": 0.405, "elastic constant C₁₁": 23.5, "elastic constant C₁₂": 18.5, "elastic constant C₁₃": 15.7, "elastic constant C₃₃": 32.2, "elastic constant C₄₄": 4.7}, "minus_measured": {"isotropic shear modulus": -1.3, "isotropic Young's modulus": -4.1, "isotropic Poisson's ratio": -0.023, "elastic constant C₁₁": -17.3, "elastic constant C₁₂": -16.9, "elastic constant C₁₃": -13.3, "elastic constant C₃₃": -20.6, "elastic constant C₄₄": -2.56}}, {"method": "vdW-DF3-opt2", "program": "VASP 6.6.1", "structure_from": "vdW-DF3-opt2", "calculation": "small strains", "values": {"isotropic shear modulus": 6.73, "isotropic Young's modulus": 18.9, "isotropic Poisson's ratio": 0.403, "elastic constant C₁₁": 38.4, "elastic constant C₁₂": 30.2, "elastic constant C₁₃": 25.3, "elastic constant C₃₃": 54.1, "elastic constant C₄₄": 8.0}, "minus_measured": {"isotropic shear modulus": 1.43, "isotropic Young's modulus": 3.6, "isotropic Poisson's ratio": -0.025, "elastic constant C₁₁": -2.4, "elastic constant C₁₂": -5.2, "elastic constant C₁₃": -3.7, "elastic constant C₃₃": 1.3, "elastic constant C₄₄": 0.74}}], "meta-GGAs": [{"method": "LAK", "program": "VASP 6.6.1", "structure_from": "LAK", "calculation": "small strains", "values": {"isotropic shear modulus": 4.81, "isotropic Young's modulus": 13.3, "isotropic Poisson's ratio": 0.388, "elastic constant C₁₁": 24.8, "elastic constant C₁₂": 18.6, "elastic constant C₁₃": 14.9, "elastic constant C₃₃": 33.6, "elastic constant C₄₄": 5.5}, "minus_measured": {"isotropic shear modulus": -0.49, "isotropic Young's modulus": -2.0, "isotropic Poisson's ratio": -0.04, "elastic constant C₁₁": -16.0, "elastic constant C₁₂": -16.8, "elastic constant C₁₃": -14.1, "elastic constant C₃₃": -19.2, "elastic constant C₄₄": -1.76}}, {"method": "MS2", "program": "VASP 6.6.1", "structure_from": "MS2", "calculation": "small strains", "values": {"elastic constant C₁₁": 43.5, "elastic constant C₁₂": 35.7, "elastic constant C₁₃": 30.4, "elastic constant C₃₃": 60.6}, "minus_measured": {"elastic constant C₁₁": 2.7, "elastic constant C₁₂": 0.3, "elastic constant C₁₃": 1.4, "elastic constant C₃₃": 7.8}}, {"method": "OFR2", "program": "VASP 6.6.1", "structure_from": "OFR2", "calculation": "small strains", "values": {"isotropic shear modulus": 6.18, "isotropic Young's modulus": 17.5, "isotropic Poisson's ratio": 0.417, "elastic constant C₁₁": 40.0, "elastic constant C₁₂": 33.0, "elastic constant C₁₃": 29.0, "elastic constant C₃₃": 56.2, "elastic constant C₄₄": 7.9}, "minus_measured": {"isotropic shear modulus": 0.88, "isotropic Young's modulus": 2.2, "isotropic Poisson's ratio": -0.011, "elastic constant C₁₁": -0.8, "elastic constant C₁₂": -2.4, "elastic constant C₁₃": 0.0, "elastic constant C₃₃": 3.4, "elastic constant C₄₄": 0.64}}, {"method": "revTPSS", "program": "VASP 6.6.1", "structure_from": "revTPSS", "calculation": "small strains", "values": {"isotropic shear modulus": 8.06, "isotropic Young's modulus": 22.5, "isotropic Poisson's ratio": 0.398, "elastic constant C₁₁": 44.5, "elastic constant C₁₂": 34.7, "elastic constant C₁₃": 27.9, "elastic constant C₃₃": 62.2, "elastic constant C₄₄": 9.5}, "minus_measured": {"isotropic shear modulus": 2.76, "isotropic Young's modulus": 7.2, "isotropic Poisson's ratio": -0.03, "elastic constant C₁₁": 3.7, "elastic constant C₁₂": -0.7, "elastic constant C₁₃": -1.1, "elastic constant C₃₃": 9.4, "elastic constant C₄₄": 2.24}}, {"method": "r²SCAN", "program": "our DFT code", "structure_from": "r²SCAN", "calculation": "small strains", "values": {"isotropic shear modulus": 5.83, "isotropic Poisson's ratio": 0.415, "elastic constant C₁₁": 36.7, "elastic constant C₁₂": 30.2, "elastic constant C₁₃": 26.9, "elastic constant C₃₃": 52.3, "elastic constant C₄₄": 7.6}, "minus_measured": {"isotropic shear modulus": 0.53, "isotropic Poisson's ratio": -0.013, "elastic constant C₁₁": -4.1, "elastic constant C₁₂": -5.2, "elastic constant C₁₃": -2.1, "elastic constant C₃₃": -0.5, "elastic constant C₄₄": 0.34}, "vCPU_hours": 0.38, "longest_run": "Our DFT code, r²SCAN relaxation in a fixed cell for the elastic constants (2 atoms, 7,935 k-points, 4 steps): 39 s on 16 vCPUs (AMD EPYC)"}, {"method": "r²SCAN", "program": "VASP 6.6.1", "structure_from": "r²SCAN", "calculation": "small strains", "values": {"isotropic shear modulus": 5.73, "isotropic Young's modulus": 16.2, "isotropic Poisson's ratio": 0.417, "elastic constant C₁₁": 37.1, "elastic constant C₁₂": 30.6, "elastic constant C₁₃": 26.8, "elastic constant C₃₃": 52.0, "elastic constant C₄₄": 7.3}, "minus_measured": {"isotropic shear modulus": 0.43, "isotropic Young's modulus": 0.9, "isotropic Poisson's ratio": -0.011, "elastic constant C₁₁": -3.7, "elastic constant C₁₂": -4.8, "elastic constant C₁₃": -2.2, "elastic constant C₃₃": -0.8, "elastic constant C₄₄": 0.04}}, {"method": "r²SCAN+D3", "program": "our DFT code", "structure_from": "r²SCAN+D3", "calculation": "small strains", "values": {"isotropic shear modulus": 6.43, "isotropic Young's modulus": 18.2, "isotropic Poisson's ratio": 0.414, "elastic constant C₁₁": 40.5, "elastic constant C₁₂": 33.3, "elastic constant C₁₃": 29.0, "elastic constant C₃₃": 57.0, "elastic constant C₄₄": 8.3}, "minus_measured": {"isotropic shear modulus": 1.13, "isotropic Young's modulus": 2.9, "isotropic Poisson's ratio": -0.014, "elastic constant C₁₁": -0.3, "elastic constant C₁₂": -2.1, "elastic constant C₁₃": 0.0, "elastic constant C₃₃": 4.2, "elastic constant C₄₄": 1.04}, "vCPU_hours": 0.44, "longest_run": "Our DFT code, r²SCAN+D3 relaxation in a fixed cell for the elastic constants (2 atoms, 7,935 k-points, 3 steps): 46 s on 16 vCPUs (AMD EPYC)"}, {"method": "r²SCAN+D4", "program": "our DFT code", "structure_from": "r²SCAN+D4", "calculation": "small strains", "values": {"isotropic shear modulus": 6.21, "isotropic Young's modulus": 17.6, "isotropic Poisson's ratio": 0.415, "elastic constant C₁₁": 39.3, "elastic constant C₁₂": 32.3, "elastic constant C₁₃": 28.3, "elastic constant C₃₃": 55.4, "elastic constant C₄₄": 8.0}, "minus_measured": {"isotropic shear modulus": 0.91, "isotropic Young's modulus": 2.3, "isotropic Poisson's ratio": -0.013, "elastic constant C₁₁": -1.5, "elastic constant C₁₂": -3.1, "elastic constant C₁₃": -0.7, "elastic constant C₃₃": 2.6, "elastic constant C₄₄": 0.74}, "vCPU_hours": 0.42, "longest_run": "Our DFT code, r²SCAN+D4 relaxation in a fixed cell for the elastic constants (2 atoms, 7,935 k-points, 3 steps): 46 s on 16 vCPUs (AMD EPYC)"}, {"method": "r²SCAN+rVV10", "program": "our DFT code", "structure_from": "r²SCAN+rVV10", "calculation": "small strains", "values": {"isotropic shear modulus": 6.73, "isotropic Young's modulus": 19.0, "isotropic Poisson's ratio": 0.414, "elastic constant C₁₁": 42.6, "elastic constant C₁₂": 34.8, "elastic constant C₁₃": 30.2, "elastic constant C₃₃": 59.2, "elastic constant C₄₄": 8.5}, "minus_measured": {"isotropic shear modulus": 1.43, "isotropic Young's modulus": 3.7, "isotropic Poisson's ratio": -0.014, "elastic constant C₁₁": 1.8, "elastic constant C₁₂": -0.6, "elastic constant C₁₃": 1.2, "elastic constant C₃₃": 6.4, "elastic constant C₄₄": 1.24}, "vCPU_hours": 0.45, "longest_run": "Our DFT code, r²SCAN+rVV10 relaxation in a fixed cell for the elastic constants (2 atoms, 7,935 k-points, 3 steps): 46 s on 16 vCPUs (AMD EPYC)"}, {"method": "SCAN", "program": "VASP 6.6.1", "structure_from": "SCAN", "calculation": "small strains", "values": {"isotropic shear modulus": 5.06, "isotropic Young's modulus": 14.4, "isotropic Poisson's ratio": 0.428, "elastic constant C₁₁": 36.4, "elastic constant C₁₂": 31.6, "elastic constant C₁₃": 28.3, "elastic constant C₃₃": 53.8, "elastic constant C₄₄": 7.4}, "minus_measured": {"isotropic shear modulus": -0.24, "isotropic Young's modulus": -0.9, "isotropic Poisson's ratio": 0.0, "elastic constant C₁₁": -4.4, "elastic constant C₁₂": -3.8, "elastic constant C₁₃": -0.7, "elastic constant C₃₃": 1.0, "elastic constant C₄₄": 0.14}}], "hybrid functionals": [{"method": "B3LYP", "program": "our DFT code", "structure_from": "B3LYP", "calculation": "small strains in a hybrid", "notes": ["Our DFT code strained the relaxed crystal in B3LYP. Its stresses are corrected for a coarse k-mesh by runs of r²SCAN.", "With unscreened exchange a metal's shear constants may be further off.", "Those differ slightly, which adds to the error of any difference between the runs, and can by itself fail a check."], "caution": "Some of these results are doubtful; see the notes after them.", "values": {"isotropic shear modulus": 5.48, "isotropic Young's modulus": 15.2, "isotropic Poisson's ratio": 0.39, "elastic constant C₁₁": 27.7, "elastic constant C₁₂": 20.3, "elastic constant C₁₃": 17.5, "elastic constant C₃₃": 44.6, "elastic constant C₄₄": 5.5}, "minus_measured": {"isotropic shear modulus": 0.18, "isotropic Young's modulus": -0.1, "isotropic Poisson's ratio": -0.038, "elastic constant C₁₁": -13.1, "elastic constant C₁₂": -15.1, "elastic constant C₁₃": -11.5, "elastic constant C₃₃": -8.2, "elastic constant C₄₄": -1.76}, "vCPU_hours": 4.8, "longest_run": "Our DFT code, B3LYP single point for the elastic constants (2 atoms, 1,152 k-points): 4.4 min on 16 vCPUs (AMD EPYC)", "notes_on_the_results": {"notes": ["With 1,152 k-points on the coarse mesh in place of 847, the bulk and shear moduli are 23.1 and 4.9 GPa, and single strains' stiffnesses move by up to 45%."]}}, {"method": "HSE06", "program": "our DFT code", "structure_from": "HSE06", "calculation": "small strains in HSE06", "notes": ["Our DFT code strained the relaxed crystal in HSE06. Its stresses are corrected for a coarse k-mesh by runs of r²SCAN."], "caution": "Some of these results are doubtful; see the notes after them.", "values": {"isotropic shear modulus": 8.23, "isotropic Young's modulus": 22.7, "isotropic Poisson's ratio": 0.378, "elastic constant C₁₁": 38.0, "elastic constant C₁₂": 27.3, "elastic constant C₁₃": 23.6, "elastic constant C₃₃": 57.9, "elastic constant C₄₄": 9.5}, "minus_measured": {"isotropic shear modulus": 2.93, "isotropic Young's modulus": 7.4, "isotropic Poisson's ratio": -0.05, "elastic constant C₁₁": -2.8, "elastic constant C₁₂": -8.1, "elastic constant C₁₃": -5.4, "elastic constant C₃₃": 5.1, "elastic constant C₄₄": 2.24}, "vCPU_hours": 3.8, "longest_run": "Our DFT code, HSE06 relaxation in a fixed cell for the elastic constants (2 atoms, 847 k-points, 3 steps): 4.8 min on 16 vCPUs (Intel Xeon)", "notes_on_the_results": {"notes": ["With 1,152 k-points on the coarse mesh in place of 847, the bulk and shear moduli are 31.0 and 7.6 GPa, and single strains' stiffnesses move by up to 24%."]}}, {"method": "HSE06+D3", "program": "our DFT code", "structure_from": "HSE06+D3", "calculation": "small strains in HSE06", "notes": ["Our DFT code strained the relaxed crystal in HSE06+D3. Its stresses are corrected for a coarse k-mesh by runs of r²SCAN+rVV10."], "caution": "Some of these results are doubtful; see the notes after them.", "values": {"isotropic shear modulus": 9.04, "isotropic Young's modulus": 25.3, "isotropic Poisson's ratio": 0.398, "elastic constant C₁₁": 46.9, "elastic constant C₁₂": 37.3, "elastic constant C₁₃": 33.8, "elastic constant C₃₃": 71.2, "elastic constant C₄₄": 13.2}, "minus_measured": {"isotropic shear modulus": 3.74, "isotropic Young's modulus": 10.0, "isotropic Poisson's ratio": -0.03, "elastic constant C₁₁": 6.1, "elastic constant C₁₂": 1.9, "elastic constant C₁₃": 4.8, "elastic constant C₃₃": 18.4, "elastic constant C₄₄": 5.9}, "vCPU_hours": 3.8, "longest_run": "Our DFT code, HSE06+D3 single point for the elastic constants (2 atoms, 1,764 k-points): 4.8 min on 16 vCPUs (Intel Xeon)", "notes_on_the_results": {"notes": ["With 1,764 k-points on the coarse mesh in place of 1,152, the bulk and shear moduli are 41.2 and 7.9 GPa, and single strains' stiffnesses move by up to 22%."]}}, {"method": "HSEsol", "program": "our DFT code", "structure_from": "HSEsol", "calculation": "small strains in a hybrid", "notes": ["Our DFT code strained the relaxed crystal in HSEsol. Its stresses are corrected for a coarse k-mesh by runs of r²SCAN.", "Those differ slightly, which adds to the error of any difference between the runs, and can by itself fail a check."], "caution": "Some of these results are doubtful; see the notes after them.", "values": {"isotropic shear modulus": 7.61, "isotropic Young's modulus": 21.4, "isotropic Poisson's ratio": 0.407, "elastic constant C₁₁": 43.3, "elastic constant C₁₂": 34.7, "elastic constant C₁₃": 32.0, "elastic constant C₃₃": 64.2, "elastic constant C₄₄": 10.2}, "minus_measured": {"isotropic shear modulus": 2.31, "isotropic Young's modulus": 6.1, "isotropic Poisson's ratio": -0.021, "elastic constant C₁₁": 2.5, "elastic constant C₁₂": -0.7, "elastic constant C₁₃": 3.0, "elastic constant C₃₃": 11.4, "elastic constant C₄₄": 2.9}, "vCPU_hours": 3.2, "longest_run": "Our DFT code, HSEsol single point for the elastic constants (2 atoms, 1,176 k-points): 3.7 min on 16 vCPUs (AMD EPYC)", "notes_on_the_results": {"notes": ["With 1,176 k-points on the coarse mesh in place of 968, the bulk and shear moduli are 38.0 and 6.4 GPa, and single strains' stiffnesses move by up to 26%."]}}, {"method": "r²SCANh", "program": "our DFT code", "structure_from": "r²SCANh", "calculation": "small strains in a hybrid", "notes": ["Our DFT code strained the relaxed crystal in r²SCANh. Its stresses are corrected for a coarse k-mesh by runs of r²SCAN.", "With unscreened exchange a metal's shear constants may be further off.", "Those differ slightly, which adds to the error of any difference between the runs, and can by itself fail a check."], "caution": "Some of these results are doubtful; see the notes after them.", "values": {"isotropic shear modulus": 8.41, "isotropic Young's modulus": 23.3, "isotropic Poisson's ratio": 0.385, "elastic constant C₁₁": 41.2, "elastic constant C₁₂": 29.4, "elastic constant C₁₃": 26.2, "elastic constant C₃₃": 60.9, "elastic constant C₄₄": 9.1}, "minus_measured": {"isotropic shear modulus": 3.11, "isotropic Young's modulus": 8.0, "isotropic Poisson's ratio": -0.043, "elastic constant C₁₁": 0.4, "elastic constant C₁₂": -6.0, "elastic constant C₁₃": -2.8, "elastic constant C₃₃": 8.1, "elastic constant C₄₄": 1.84}, "vCPU_hours": 2.6, "longest_run": "Our DFT code, r²SCANh relaxation in a fixed cell for the elastic constants (2 atoms, 847 k-points, 3 steps): 2.4 min on 16 vCPUs (AMD EPYC)", "notes_on_the_results": {"notes": ["With 1,152 k-points on the coarse mesh in place of 847, the bulk and shear moduli are 33.7 and 7.1 GPa, and single strains' stiffnesses move by up to 32%."]}}]}, "without_a_value": [{"methods": ["small strains in a hybrid, on PBE0 in our DFT code"], "why": "It ran, and gave no value of this that we count. Its report says: There are no reliable elastic constants in PBE0. The stiffness against some strain depends too strongly on the k-mesh."}, {"methods": ["small strains in a hybrid, on r²SCAN0 in our DFT code"], "why": "It ran, and gave no value of this that we count. Its report says: There are no reliable elastic constants in r²SCAN0. The stiffness against some strain depends too strongly on the k-mesh."}], "notes_on_the_results": {"notes_on_several_methods": [{"methods": ["B3LYP", "HSE06", "HSE06+D3", "HSEsol", "r²SCANh"], "note": "r²SCAN has next to no gap there, so that correction is rough."}]}}